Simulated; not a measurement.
{"formula": "WC", "space_group": "P-6m2", "property": "stiffness", "units": {"bulk modulus": "GPa", "isotropic shear modulus": "GPa", "elastic constant C₁₁": "GPa", "elastic constant C₁₂": "GPa", "elastic constant C₃₃": "GPa", "elastic constant C₄₄": "GPa"}, "notes": ["Crystals usually soften as they warm, so a modulus that is measured at room temperature tends to lie below the true one at 0 K.", "The starting structure is a measured one from the Crystallography Open Database, with 2 atoms in the primitive cell.", "A method without structure_from relaxed the crystal itself. Its time sums all of its runs on this crystal, with any search of magnetic orders. A method with structure_from starts from that ground state, whose runs its time leaves out, and so does one with relaxed_again_from, which then relaxes the crystal by its own method. Runs on elements and free atoms, which many crystals share, are mostly left out too. Machines differ, so like runs' times can differ severalfold. K-points are counted before symmetry."], "notes_on_several_methods": [{"methods": ["B3LYP", "PBE0", "r²SCAN0", "r²SCANh"], "note": "With unscreened exchange a metal's shear constants may be further off."}], "caution": "Some of these results are doubtful; see the notes after them.", "measured": [{"quantity": "bulk modulus", "value": 383.8, "conditions": "by ultrasonic measurements, on a hot-pressed polycrystal", "source": "Amulele et al., Journal of Applied Physics, 2008"}, {"quantity": "isotropic shear modulus", "value": 304, "conditions": "by ultrasonic measurements, on a hot-pressed polycrystal", "source": "Amulele et al., Journal of Applied Physics, 2008"}, {"quantity": "elastic constant C₁₁", "value": 720, "conditions": "on a single crystal", "source": "quoted by Kim et al., International Journal of Refractory Metals & Hard Materials, 2006"}, {"quantity": "elastic constant C₁₂", "value": 254, "conditions": "on a single crystal", "source": "quoted by Kim et al., International Journal of Refractory Metals & Hard Materials, 2006"}, {"quantity": "elastic constant C₃₃", "value": 972, "conditions": "on a single crystal", "source": "quoted by Kim et al., International Journal of Refractory Metals & Hard Materials, 2006"}, {"quantity": "elastic constant C₄₄", "value": 328, "conditions": "on a single crystal", "source": "quoted by Kim et al., International Journal of Refractory Metals & Hard Materials, 2006"}], "calculated": {"the local density approximation": [{"method": "LDA", "program": "our DFT code", "structure_from": "LDA", "calculation": "small strains", "values": {"bulk modulus": 425, "isotropic shear modulus": 304, "elastic constant C₁₁": 758, "elastic constant C₁₂": 257, "elastic constant C₃₃": 1022, "elastic constant C₄₄": 330}, "minus_measured": {"bulk modulus": 41, "isotropic shear modulus": 0, "elastic constant C₁₁": 38, "elastic constant C₁₂": 3, "elastic constant C₃₃": 50, "elastic constant C₄₄": 2}, "vCPU_hours": 0.68, "longest_run": "Our DFT code, LDA relaxation in a fixed cell for the elastic constants (2 atoms, 22,736 k-points, 3 steps): 74 s on 16 vCPUs (Intel Xeon)"}], "GGAs": [{"method": "AM05", "program": "VASP 6.6.1", "structure_from": "AM05", "calculation": "small strains", "values": {"bulk modulus": 415, "isotropic shear modulus": 299, "elastic constant C₁₁": 744, "elastic constant C₁₂": 251, "elastic constant C₃₃": 1000, "elastic constant C₄₄": 327}, "minus_measured": {"bulk modulus": 31, "isotropic shear modulus": -5, "elastic constant C₁₁": 24, "elastic constant C₁₂": -3, "elastic constant C₃₃": 28, "elastic constant C₄₄": -1}}, {"method": "BLYP", "program": "our DFT code", "structure_from": "BLYP", "calculation": "small strains", "values": {"bulk modulus": 350, "isotropic shear modulus": 253, "elastic constant C₁₁": 636, "elastic constant C₁₂": 208, "elastic constant C₃₃": 871, "elastic constant C₄₄": 261}, "minus_measured": {"bulk modulus": -34, "isotropic shear modulus": -51, "elastic constant C₁₁": -84, "elastic constant C₁₂": -46, "elastic constant C₃₃": -101, "elastic constant C₄₄": -67}, "vCPU_hours": 0.77, "longest_run": "Our DFT code, BLYP relaxation in a fixed cell for the elastic constants (2 atoms, 28×28×28 k-mesh, 4 steps): 2.2 min on 16 vCPUs (Intel Xeon)"}, {"method": "PBE", "program": "our DFT code", "structure_from": "PBE", "calculation": "small strains", "values": {"bulk modulus": 386, "isotropic shear modulus": 281, "elastic constant C₁₁": 700, "elastic constant C₁₂": 231, "elastic constant C₃₃": 945, "elastic constant C₄₄": 300}, "minus_measured": {"bulk modulus": 2, "isotropic shear modulus": -23, "elastic constant C₁₁": -20, "elastic constant C₁₂": -23, "elastic constant C₃₃": -27, "elastic constant C₄₄": -28}, "vCPU_hours": 0.67, "longest_run": "Our DFT code, PBE relaxation in a fixed cell for the elastic constants (2 atoms, 22,736 k-points, 3 steps): 77 s on 16 vCPUs (Intel Xeon)"}, {"method": "PBEsol", "program": "our DFT code", "structure_from": "PBEsol", "calculation": "small strains", "values": {"bulk modulus": 410, "isotropic shear modulus": 296, "elastic constant C₁₁": 736, "elastic constant C₁₂": 247, "elastic constant C₃₃": 990, "elastic constant C₄₄": 321}, "minus_measured": {"bulk modulus": 26, "isotropic shear modulus": -8, "elastic constant C₁₁": 16, "elastic constant C₁₂": -7, "elastic constant C₃₃": 18, "elastic constant C₄₄": -7}, "vCPU_hours": 0.54, "longest_run": "Our DFT code, PBEsol relaxation in a fixed cell for the elastic constants (2 atoms, 22,736 k-points, 3 steps): 63 s on 16 vCPUs (Intel Xeon)"}, {"method": "revPBE", "program": "our DFT code", "structure_from": "revPBE", "calculation": "small strains", "values": {"bulk modulus": 377, "isotropic shear modulus": 276, "elastic constant C₁₁": 686, "elastic constant C₁₂": 224, "elastic constant C₃₃": 926, "elastic constant C₄₄": 294}, "minus_measured": {"bulk modulus": -7, "isotropic shear modulus": -28, "elastic constant C₁₁": -34, "elastic constant C₁₂": -30, "elastic constant C₃₃": -46, "elastic constant C₄₄": -34}, "vCPU_hours": 0.55, "longest_run": "Our DFT code, revPBE relaxation in a fixed cell for the elastic constants (2 atoms, 22,736 k-points, 3 steps): 57 s on 16 vCPUs (Intel Xeon)"}, {"method": "RPBE", "program": "our DFT code", "structure_from": "RPBE", "calculation": "small strains", "values": {"bulk modulus": 374, "isotropic shear modulus": 274, "elastic constant C₁₁": 681, "elastic constant C₁₂": 222, "elastic constant C₃₃": 920, "elastic constant C₄₄": 292}, "minus_measured": {"bulk modulus": -10, "isotropic shear modulus": -30, "elastic constant C₁₁": -39, "elastic constant C₁₂": -32, "elastic constant C₃₃": -52, "elastic constant C₄₄": -36}, "vCPU_hours": 0.46, "longest_run": "Our DFT code, RPBE relaxation in a fixed cell for the elastic constants (2 atoms, 22,736 k-points, 3 steps): 59 s on 16 vCPUs (Intel Xeon)"}], "GGAs with dispersion forces": [{"method": "BEEF-vdW", "program": "VASP 6.6.1", "structure_from": "BEEF-vdW", "calculation": "small strains", "values": {"bulk modulus": 382, "isotropic shear modulus": 282, "elastic constant C₁₁": 699, "elastic constant C₁₂": 228, "elastic constant C₃₃": 941, "elastic constant C₄₄": 300}, "minus_measured": {"bulk modulus": -2, "isotropic shear modulus": -22, "elastic constant C₁₁": -21, "elastic constant C₁₂": -26, "elastic constant C₃₃": -31, "elastic constant C₄₄": -28}}, {"method": "optB86b-vdW", "program": "VASP 6.6.1", "structure_from": "optB86b-vdW", "calculation": "small strains", "values": {"bulk modulus": 396, "isotropic shear modulus": 286, "elastic constant C₁₁": 714, "elastic constant C₁₂": 239, "elastic constant C₃₃": 959, "elastic constant C₄₄": 309}, "minus_measured": {"bulk modulus": 12, "isotropic shear modulus": -18, "elastic constant C₁₁": -6, "elastic constant C₁₂": -15, "elastic constant C₃₃": -13, "elastic constant C₄₄": -19}}, {"method": "optB88-vdW", "program": "VASP 6.6.1", "structure_from": "optB88-vdW", "calculation": "small strains", "values": {"bulk modulus": 383, "isotropic shear modulus": 276, "elastic constant C₁₁": 691, "elastic constant C₁₂": 231, "elastic constant C₃₃": 933, "elastic constant C₄₄": 294}, "minus_measured": {"bulk modulus": -1, "isotropic shear modulus": -28, "elastic constant C₁₁": -29, "elastic constant C₁₂": -23, "elastic constant C₃₃": -39, "elastic constant C₄₄": -34}}, {"method": "PBE+D3", "program": "our DFT code", "structure_from": "PBE+D3", "calculation": "small strains", "values": {"bulk modulus": 402, "isotropic shear modulus": 295, "elastic constant C₁₁": 730, "elastic constant C₁₂": 242, "elastic constant C₃₃": 981, "elastic constant C₄₄": 318}, "minus_measured": {"bulk modulus": 18, "isotropic shear modulus": -9, "elastic constant C₁₁": 10, "elastic constant C₁₂": -12, "elastic constant C₃₃": 9, "elastic constant C₄₄": -10}, "vCPU_hours": 0.23, "longest_run": "Our DFT code, PBE+D3 relaxation in a fixed cell for the elastic constants (2 atoms, 22,736 k-points, 3 steps): 22 s on 16 vCPUs (Intel Xeon)"}, {"method": "rev-vdW-DF2", "program": "VASP 6.6.1", "structure_from": "rev-vdW-DF2", "calculation": "small strains", "values": {"bulk modulus": 394, "isotropic shear modulus": 285, "elastic constant C₁₁": 711, "elastic constant C₁₂": 238, "elastic constant C₃₃": 957, "elastic constant C₄₄": 308}, "minus_measured": {"bulk modulus": 10, "isotropic shear modulus": -19, "elastic constant C₁₁": -9, "elastic constant C₁₂": -16, "elastic constant C₃₃": -15, "elastic constant C₄₄": -20}}, {"method": "revPBE+D3", "program": "our DFT code", "structure_from": "revPBE+D3", "calculation": "small strains", "values": {"bulk modulus": 408, "isotropic shear modulus": 302, "elastic constant C₁₁": 744, "elastic constant C₁₂": 245, "elastic constant C₃₃": 993, "elastic constant C₄₄": 328}, "minus_measured": {"bulk modulus": 24, "isotropic shear modulus": -2, "elastic constant C₁₁": 24, "elastic constant C₁₂": -9, "elastic constant C₃₃": 21, "elastic constant C₄₄": 0}, "vCPU_hours": 0.68, "longest_run": "Our DFT code, revPBE+D3 relaxation in a fixed cell for the elastic constants (2 atoms, 22,736 k-points, 3 steps): 75 s on 16 vCPUs (Intel Xeon)"}, {"method": "rVV10", "program": "VASP 6.6.1", "structure_from": "rVV10", "calculation": "small strains", "values": {"bulk modulus": 369, "isotropic shear modulus": 270, "elastic constant C₁₁": 674, "elastic constant C₁₂": 218, "elastic constant C₃₃": 908, "elastic constant C₄₄": 285}, "minus_measured": {"bulk modulus": -15, "isotropic shear modulus": -34, "elastic constant C₁₁": -46, "elastic constant C₁₂": -36, "elastic constant C₃₃": -64, "elastic constant C₄₄": -43}}, {"method": "vdW-DF-cx", "program": "VASP 6.6.1", "structure_from": "vdW-DF-cx", "calculation": "small strains", "values": {"bulk modulus": 404, "isotropic shear modulus": 292, "elastic constant C₁₁": 726, "elastic constant C₁₂": 244, "elastic constant C₃₃": 974, "elastic constant C₄₄": 317}, "minus_measured": {"bulk modulus": 20, "isotropic shear modulus": -12, "elastic constant C₁₁": 6, "elastic constant C₁₂": -10, "elastic constant C₃₃": 2, "elastic constant C₄₄": -11}}, {"method": "vdW-DF2", "program": "VASP 6.6.1", "structure_from": "vdW-DF2", "calculation": "small strains", "values": {"bulk modulus": 332, "isotropic shear modulus": 245, "elastic constant C₁₁": 612, "elastic constant C₁₂": 195, "elastic constant C₃₃": 835, "elastic constant C₄₄": 251}, "minus_measured": {"bulk modulus": -52, "isotropic shear modulus": -59, "elastic constant C₁₁": -108, "elastic constant C₁₂": -59, "elastic constant C₃₃": -137, "elastic constant C₄₄": -77}}, {"method": "vdW-DF3-opt2", "program": "VASP 6.6.1", "structure_from": "vdW-DF3-opt2", "calculation": "small strains", "values": {"bulk modulus": 397, "isotropic shear modulus": 287, "elastic constant C₁₁": 715, "elastic constant C₁₂": 239, "elastic constant C₃₃": 962, "elastic constant C₄₄": 310}, "minus_measured": {"bulk modulus": 13, "isotropic shear modulus": -17, "elastic constant C₁₁": -5, "elastic constant C₁₂": -15, "elastic constant C₃₃": -10, "elastic constant C₄₄": -18}}], "meta-GGAs": [{"method": "LAK", "program": "VASP 6.6.1", "structure_from": "LAK", "calculation": "small strains", "values": {"bulk modulus": 395, "isotropic shear modulus": 301, "elastic constant C₁₁": 741, "elastic constant C₁₂": 230, "elastic constant C₃₃": 1003, "elastic constant C₄₄": 311}, "minus_measured": {"bulk modulus": 11, "isotropic shear modulus": -3, "elastic constant C₁₁": 21, "elastic constant C₁₂": -24, "elastic constant C₃₃": 31, "elastic constant C₄₄": -17}}, {"method": "MS2", "program": "VASP 6.6.1", "structure_from": "MS2", "calculation": "small strains", "values": {"bulk modulus": 413, "isotropic shear modulus": 300, "elastic constant C₁₁": 742, "elastic constant C₁₂": 250, "elastic constant C₃₃": 1003, "elastic constant C₄₄": 326}, "minus_measured": {"bulk modulus": 29, "isotropic shear modulus": -4, "elastic constant C₁₁": 22, "elastic constant C₁₂": -4, "elastic constant C₃₃": 31, "elastic constant C₄₄": -2}}, {"method": "OFR2", "program": "VASP 6.6.1", "structure_from": "OFR2", "calculation": "small strains", "values": {"bulk modulus": 398, "isotropic shear modulus": 285, "elastic constant C₁₁": 714, "elastic constant C₁₂": 240, "elastic constant C₃₃": 958, "elastic constant C₄₄": 307}, "minus_measured": {"bulk modulus": 14, "isotropic shear modulus": -19, "elastic constant C₁₁": -6, "elastic constant C₁₂": -14, "elastic constant C₃₃": -14, "elastic constant C₄₄": -21}}, {"method": "revTPSS", "program": "VASP 6.6.1", "structure_from": "revTPSS", "calculation": "small strains", "values": {"bulk modulus": 406, "isotropic shear modulus": 298, "elastic constant C₁₁": 735, "elastic constant C₁₂": 244, "elastic constant C₃₃": 978, "elastic constant C₄₄": 327}, "minus_measured": {"bulk modulus": 22, "isotropic shear modulus": -6, "elastic constant C₁₁": 15, "elastic constant C₁₂": -10, "elastic constant C₃₃": 6, "elastic constant C₄₄": -1}}, {"method": "r²SCAN", "program": "our DFT code", "structure_from": "r²SCAN", "calculation": "small strains", "values": {"bulk modulus": 405, "isotropic shear modulus": 297, "elastic constant C₁₁": 737, "elastic constant C₁₂": 242, "elastic constant C₃₃": 998, "elastic constant C₄₄": 315}, "minus_measured": {"bulk modulus": 21, "isotropic shear modulus": -7, "elastic constant C₁₁": 17, "elastic constant C₁₂": -12, "elastic constant C₃₃": 26, "elastic constant C₄₄": -13}, "vCPU_hours": 1.6, "longest_run": "Our DFT code, r²SCAN relaxation in a fixed cell for the elastic constants (2 atoms, 22,736 k-points, 4 steps): 2.7 min on 16 vCPUs (Intel Xeon)"}, {"method": "r²SCAN", "program": "VASP 6.6.1", "structure_from": "r²SCAN", "calculation": "small strains", "values": {"bulk modulus": 407, "isotropic shear modulus": 298, "elastic constant C₁₁": 740, "elastic constant C₁₂": 243, "elastic constant C₃₃": 1002, "elastic constant C₄₄": 317}, "minus_measured": {"bulk modulus": 23, "isotropic shear modulus": -6, "elastic constant C₁₁": 20, "elastic constant C₁₂": -11, "elastic constant C₃₃": 30, "elastic constant C₄₄": -11}}, {"method": "r²SCAN+D3", "program": "our DFT code", "structure_from": "r²SCAN+D3", "calculation": "small strains", "values": {"bulk modulus": 412, "isotropic shear modulus": 303, "elastic constant C₁₁": 751, "elastic constant C₁₂": 248, "elastic constant C₃₃": 1017, "elastic constant C₄₄": 324}, "minus_measured": {"bulk modulus": 28, "isotropic shear modulus": -1, "elastic constant C₁₁": 31, "elastic constant C₁₂": -6, "elastic constant C₃₃": 45, "elastic constant C₄₄": -4}, "vCPU_hours": 1.1, "longest_run": "Our DFT code, r²SCAN+D3 relaxation in a fixed cell for the elastic constants (2 atoms, 22,736 k-points, 4 steps): 3.2 min on 16 vCPUs (Intel Xeon)"}, {"method": "r²SCAN+D4", "program": "our DFT code", "structure_from": "r²SCAN+D4", "calculation": "small strains", "values": {"bulk modulus": 410, "isotropic shear modulus": 301, "elastic constant C₁₁": 747, "elastic constant C₁₂": 246, "elastic constant C₃₃": 1011, "elastic constant C₄₄": 320}, "minus_measured": {"bulk modulus": 26, "isotropic shear modulus": -3, "elastic constant C₁₁": 27, "elastic constant C₁₂": -8, "elastic constant C₃₃": 39, "elastic constant C₄₄": -8}, "vCPU_hours": 0.53, "longest_run": "Our DFT code, r²SCAN+D4 relaxation in a fixed cell for the elastic constants (2 atoms, 22,736 k-points, 3 steps): 54 s on 16 vCPUs (Intel Xeon)"}, {"method": "r²SCAN+rVV10", "program": "our DFT code", "structure_from": "r²SCAN+rVV10", "calculation": "small strains", "values": {"bulk modulus": 411, "isotropic shear modulus": 301, "elastic constant C₁₁": 748, "elastic constant C₁₂": 247, "elastic constant C₃₃": 1010, "elastic constant C₄₄": 322}, "minus_measured": {"bulk modulus": 27, "isotropic shear modulus": -3, "elastic constant C₁₁": 28, "elastic constant C₁₂": -7, "elastic constant C₃₃": 38, "elastic constant C₄₄": -6}, "vCPU_hours": 1.3, "longest_run": "Our DFT code, r²SCAN+rVV10 relaxation in a fixed cell for the elastic constants (2 atoms, 22,736 k-points, 4 steps): 2.4 min on 16 vCPUs (Intel Xeon)"}, {"method": "SCAN", "program": "VASP 6.6.1", "structure_from": "SCAN", "calculation": "small strains", "values": {"bulk modulus": 415, "isotropic shear modulus": 294, "elastic constant C₁₁": 740, "elastic constant C₁₂": 256, "elastic constant C₃₃": 1007, "elastic constant C₄₄": 318}, "minus_measured": {"bulk modulus": 31, "isotropic shear modulus": -10, "elastic constant C₁₁": 20, "elastic constant C₁₂": 2, "elastic constant C₃₃": 35, "elastic constant C₄₄": -10}}], "hybrid functionals": [{"method": "B3LYP", "program": "our DFT code", "structure_from": "B3LYP", "calculation": "small strains in a hybrid", "notes": ["Our DFT code strained the relaxed crystal in B3LYP. Its stresses are corrected for a coarse k-mesh by runs of r²SCAN."], "caution": "Some of these results are doubtful; see the notes after them.", "values": {"bulk modulus": 391, "isotropic shear modulus": 292, "elastic constant C₁₁": 722, "elastic constant C₁₂": 232, "elastic constant C₃₃": 988, "elastic constant C₄₄": 305}, "minus_measured": {"bulk modulus": 7, "isotropic shear modulus": -12, "elastic constant C₁₁": 2, "elastic constant C₁₂": -22, "elastic constant C₃₃": 16, "elastic constant C₄₄": -23}, "vCPU_hours": 4.9, "longest_run": "Our DFT code, B3LYP relaxation in a fixed cell for the elastic constants (2 atoms, 2,366 k-points, 3 steps): 4.2 min on 16 vCPUs (Intel Xeon)", "notes_on_the_results": {"notes": ["With 3,375 k-points on the coarse mesh in place of 2,366, the bulk and shear moduli are 391 and 288 GPa, and single strains' stiffnesses move by up to 4%."]}}, {"method": "HSE06", "program": "our DFT code", "structure_from": "HSE06", "calculation": "small strains in HSE06", "notes": ["Our DFT code strained the relaxed crystal in HSE06. Its stresses are corrected for a coarse k-mesh by runs of r²SCAN."], "caution": "Some of these results are doubtful; see the notes after them.", "values": {"bulk modulus": 427, "isotropic shear modulus": 320, "elastic constant C₁₁": 784, "elastic constant C₁₂": 257, "elastic constant C₃₃": 1067, "elastic constant C₄₄": 342}, "minus_measured": {"bulk modulus": 43, "isotropic shear modulus": 16, "elastic constant C₁₁": 64, "elastic constant C₁₂": 3, "elastic constant C₃₃": 95, "elastic constant C₄₄": 14}, "vCPU_hours": 7.9, "longest_run": "Our DFT code, HSE06 relaxation in a fixed cell for the elastic constants (2 atoms, 14×14×14 k-mesh, 4 steps): 5.7 min on 16 vCPUs (Intel Xeon)", "notes_on_the_results": {"notes": ["With 4,096 k-points on the coarse mesh in place of 2,744, the bulk and shear moduli are 427 and 320 GPa, and single strains' stiffnesses move by up to 1%."]}}, {"method": "HSE06+D3", "program": "our DFT code", "structure_from": "HSE06+D3", "calculation": "small strains in HSE06", "notes": ["Our DFT code strained the relaxed crystal in HSE06+D3. Its stresses are corrected for a coarse k-mesh by runs of r²SCAN+rVV10."], "caution": "Some of these results are doubtful; see the notes after them.", "values": {"bulk modulus": 449, "isotropic shear modulus": 339, "elastic constant C₁₁": 825, "elastic constant C₁₂": 272, "elastic constant C₃₃": 1118, "elastic constant C₄₄": 367}, "minus_measured": {"bulk modulus": 65, "isotropic shear modulus": 35, "elastic constant C₁₁": 105, "elastic constant C₁₂": 18, "elastic constant C₃₃": 146, "elastic constant C₄₄": 39}, "vCPU_hours": 11, "longest_run": "Our DFT code, HSE06+D3 relaxation in a fixed cell for the elastic constants (2 atoms, 14×14×14 k-mesh, 4 steps): 19 min on 16 vCPUs (Intel Xeon)", "notes_on_the_results": {"notes": ["With 4,096 k-points on the coarse mesh in place of 2,744, the bulk and shear moduli are 449 and 338 GPa, and single strains' stiffnesses move by up to 1%."]}}, {"method": "HSEsol", "program": "our DFT code", "structure_from": "HSEsol", "calculation": "small strains in a hybrid", "notes": ["Our DFT code strained the relaxed crystal in HSEsol. Its stresses are corrected for a coarse k-mesh by runs of r²SCAN."], "caution": "Some of these results are doubtful; see the notes after them.", "values": {"bulk modulus": 441, "isotropic shear modulus": 329, "elastic constant C₁₁": 806, "elastic constant C₁₂": 267, "elastic constant C₃₃": 1094, "elastic constant C₄₄": 356}, "minus_measured": {"bulk modulus": 57, "isotropic shear modulus": 25, "elastic constant C₁₁": 86, "elastic constant C₁₂": 13, "elastic constant C₃₃": 122, "elastic constant C₄₄": 28}, "vCPU_hours": 8.3, "longest_run": "Our DFT code, HSEsol relaxation in a fixed cell for the elastic constants (2 atoms, 14×14×14 k-mesh, 4 steps): 11 min on 16 vCPUs (Intel Xeon)", "notes_on_the_results": {"notes": ["With 4,096 k-points on the coarse mesh in place of 2,744, the bulk and shear moduli are 441 and 329 GPa, and single strains' stiffnesses move by up to 1%."]}}, {"method": "PBE0", "program": "our DFT code", "structure_from": "PBE0", "calculation": "small strains in a hybrid", "notes": ["Our DFT code strained the relaxed crystal in PBE0. Its stresses are corrected for a coarse k-mesh by runs of r²SCAN."], "caution": "Some of these results are doubtful; see the notes after them.", "values": {"bulk modulus": 429, "isotropic shear modulus": 326, "elastic constant C₁₁": 794, "elastic constant C₁₂": 254, "elastic constant C₃₃": 1078, "elastic constant C₄₄": 348}, "minus_measured": {"bulk modulus": 45, "isotropic shear modulus": 22, "elastic constant C₁₁": 74, "elastic constant C₁₂": 0, "elastic constant C₃₃": 106, "elastic constant C₄₄": 20}, "vCPU_hours": 5.8, "longest_run": "Our DFT code, PBE0 relaxation in a fixed cell for the elastic constants (2 atoms, 14×14×14 k-mesh, 4 steps): 4.5 min on 16 vCPUs (AMD EPYC)", "notes_on_the_results": {"notes": ["With 4,096 k-points on the coarse mesh in place of 2,744, the bulk and shear moduli are 429 and 324 GPa, and single strains' stiffnesses move by up to 2%."]}}, {"method": "r²SCAN0", "program": "our DFT code", "structure_from": "r²SCAN0", "calculation": "small strains in a hybrid", "notes": ["Our DFT code strained the relaxed crystal in r²SCAN0. Its stresses are corrected for a coarse k-mesh by runs of r²SCAN."], "caution": "Some of these results are doubtful; see the notes after them.", "values": {"bulk modulus": 439, "isotropic shear modulus": 333, "elastic constant C₁₁": 812, "elastic constant C₁₂": 260, "elastic constant C₃₃": 1106, "elastic constant C₄₄": 354}, "minus_measured": {"bulk modulus": 55, "isotropic shear modulus": 29, "elastic constant C₁₁": 92, "elastic constant C₁₂": 6, "elastic constant C₃₃": 134, "elastic constant C₄₄": 26}, "vCPU_hours": 7.5, "longest_run": "Our DFT code, r²SCAN0 relaxation in a fixed cell for the elastic constants (2 atoms, 14×14×14 k-mesh, 4 steps): 8.3 min on 16 vCPUs (AMD EPYC)", "notes_on_the_results": {"notes": ["With 4,096 k-points on the coarse mesh in place of 2,744, the bulk and shear moduli are 439 and 331 GPa, and single strains' stiffnesses move by up to 2%."]}}, {"method": "r²SCANh", "program": "our DFT code", "structure_from": "r²SCANh", "calculation": "small strains in a hybrid", "notes": ["Our DFT code strained the relaxed crystal in r²SCANh. Its stresses are corrected for a coarse k-mesh by runs of r²SCAN."], "caution": "Some of these results are doubtful; see the notes after them.", "values": {"bulk modulus": 418, "isotropic shear modulus": 311, "elastic constant C₁₁": 767, "elastic constant C₁₂": 251, "elastic constant C₃₃": 1042, "elastic constant C₄₄": 332}, "minus_measured": {"bulk modulus": 34, "isotropic shear modulus": 7, "elastic constant C₁₁": 47, "elastic constant C₁₂": -3, "elastic constant C₃₃": 70, "elastic constant C₄₄": 4}, "vCPU_hours": 7.3, "longest_run": "Our DFT code, r²SCANh relaxation in a fixed cell for the elastic constants (2 atoms, 14×14×14 k-mesh, 4 steps): 7.1 min on 16 vCPUs (Intel Xeon)", "notes_on_the_results": {"notes": ["With 4,096 k-points on the coarse mesh in place of 2,744, the bulk and shear moduli are 418 and 311 GPa, and single strains' stiffnesses move by up to 1%."]}}]}, "without_a_value": [{"methods": ["small strains, on PBE+U in our DFT code"], "why": "Our set-up doesn't run it: It has no ground state to start from. PBE+U's Hubbard U and elements' energies were fitted to oxides, and don't hold in an alloy."}], "notes_on_the_results": {"notes_on_several_methods": [{"methods": ["B3LYP", "HSE06", "HSE06+D3", "HSEsol", "PBE0", "r²SCAN0", "r²SCANh"], "note": "r²SCAN has next to no gap there, so that correction is rough."}]}}